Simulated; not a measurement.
{"formula": "Au", "space_group": "Fm-3m", "property": "formation and cohesive energy", "units": {"cohesive energy": "eV per atom"}, "notes": ["A measured cohesive energy includes spin–orbit coupling, which usually lowers it, and which matters only with heavier elements. Zero-point motion, which a calculated one leaves out, lowers it too, unless that has been taken out.", "The measured volume is a single paper's, mostly at room temperature, and other papers' can differ from it by 1 or 2%.", "The starting structure is a measured one from the Crystallography Open Database, with 1 atom in the primitive cell.", "A method without structure_from relaxed the crystal itself. Its time sums all of its runs on this crystal, with any search of magnetic orders. A method with structure_from starts from that ground state, whose runs its time leaves out, and so does one with relaxed_again_from, which then relaxes the crystal by its own method. Runs on elements and free atoms, which many crystals share, are mostly left out too. Machines differ, so like runs' times can differ severalfold. K-points are counted before symmetry."], "measured": [{"quantity": "cohesive energy", "value": 3.83, "conditions": "with the zero-point energy taken out", "source": "quoted by Jana and Śmiga, arXiv:2611.38481, 2026"}], "calculated": {"meta-GGAs": [{"method": "r²SCAN", "program": "our DFT code", "values": {"cohesive energy": 3.42}, "minus_measured": {"cohesive energy": -0.41}, "volume_above_measured_percent": 3.9, "vCPU_hours": 0.03, "longest_run": "Our DFT code, r²SCAN relaxation (1 atom, 23×23×23 k-mesh, 4 steps): 10 s on 4 vCPUs (Intel Xeon)"}, {"method": "r²SCAN", "program": "VASP 6.6.1", "values": {"cohesive energy": 3.39}, "minus_measured": {"cohesive energy": -0.44}, "volume_above_measured_percent": 3.9}, {"method": "r²SCAN+rVV10", "program": "our DFT code", "values": {"cohesive energy": 3.81}, "minus_measured": {"cohesive energy": -0.02}, "volume_above_measured_percent": 2.0, "vCPU_hours": 0.078, "longest_run": "Our DFT code, r²SCAN+rVV10 relaxation (1 atom, 17×17×17 k-mesh, 6 steps): 32 s on 4 vCPUs (Intel Xeon)"}]}}